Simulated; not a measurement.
{"formula": "PrAs", "space_group": "Fm-3m", "property": "magnetic order and moments", "units": {}, "notes": ["The measured volume is a single paper's, mostly at room temperature, and other papers' can differ from it by 1 or 2%.", "The starting structure is a measured one from the Crystallography Open Database, with 2 atoms in the primitive cell.", "Our PAW files hold the 4f electrons of Pr in the core, as those of a trivalent ion, so its 4f moments and levels are left out unless a method treats that shell by name.", "A method without structure_from relaxed the crystal itself. Its time sums all of its runs on this crystal, with any search of magnetic orders. A method with structure_from starts from that ground state, whose runs its time leaves out, and so does one with relaxed_again_from, which then relaxes the crystal by its own method. Runs on elements and free atoms, which many crystals share, are mostly left out too. Machines differ, so like runs' times can differ severalfold. K-points are counted before symmetry."], "measured": [{"quantity": "magnetic order", "value": "none", "conditions": "at 4.2 K, by magnetic susceptibility", "source": "Guertin et al., Physical Review B, 1975", "remark": "The calculation holds the 4f electrons of Pr in the core, and so leaves out their moments."}], "calculated": {"the local density approximation": [{"method": "LDA, among collinear orders", "program": "our DFT code", "values": {"magnetic order": "none"}, "volume_above_measured_percent": -2.0, "vCPU_hours": 0.028, "longest_run": "Our DFT code, LDA relaxation (2 atoms, 16×16×16 k-mesh, 4 steps): 10 s on 4 vCPUs (AMD EPYC)"}], "GGAs": [{"method": "AM05, among collinear orders", "program": "VASP 6.6.1", "values": {"magnetic order": "none"}, "volume_above_measured_percent": 0.4}, {"method": "BLYP, among collinear orders", "program": "our DFT code", "values": {"magnetic order": "none"}, "volume_above_measured_percent": 10.2, "vCPU_hours": 0.041, "longest_run": "Our DFT code, BLYP relaxation (2 atoms, 12×12×12 k-mesh, 6 steps): 8 s on 4 vCPUs (AMD EPYC)"}, {"method": "PBE, among collinear orders", "program": "VASP 6.6.1", "values": {"magnetic order": "none"}, "volume_above_measured_percent": 4.5}, {"method": "PBE, among collinear orders", "program": "our DFT code", "values": {"magnetic order": "none"}, "volume_above_measured_percent": 4.7, "vCPU_hours": 0.026, "longest_run": "Our DFT code, PBE relaxation (2 atoms, 16×16×16 k-mesh, 4 steps): 10 s on 4 vCPUs (Intel Xeon)"}, {"method": "PBEsol, among collinear orders", "program": "our DFT code", "values": {"magnetic order": "none"}, "volume_above_measured_percent": 0.4, "vCPU_hours": 0.024, "longest_run": "Our DFT code, PBEsol relaxation (2 atoms, 16×16×16 k-mesh, 4 steps): 6 s on 4 vCPUs (AMD EPYC)"}, {"method": "PBEsol, among collinear orders", "program": "VASP 6.6.1", "values": {"magnetic order": "none"}, "volume_above_measured_percent": 0.2}, {"method": "revPBE, among collinear orders", "program": "our DFT code", "values": {"magnetic order": "none"}, "volume_above_measured_percent": 6.7, "vCPU_hours": 0.029, "longest_run": "Our DFT code, revPBE relaxation (2 atoms, 15×15×15 k-mesh, 2 steps): 11 s on 4 vCPUs (Intel Xeon)"}, {"method": "RPBE, among collinear orders", "program": "our DFT code", "values": {"magnetic order": "none"}, "volume_above_measured_percent": 7.5, "vCPU_hours": 0.024, "longest_run": "Our DFT code, RPBE relaxation (2 atoms, 12×12×12 k-mesh, 5 steps): 7 s on 4 vCPUs (AMD EPYC)"}], "GGAs with dispersion forces": [{"method": "BEEF-vdW, among collinear orders", "program": "VASP 6.6.1", "values": {"magnetic order": "none"}, "volume_above_measured_percent": 5.8}, {"method": "optB86b-vdW, among collinear orders", "program": "VASP 6.6.1", "values": {"magnetic order": "none"}, "volume_above_measured_percent": 2.4}, {"method": "optB88-vdW, among collinear orders", "program": "VASP 6.6.1", "values": {"magnetic order": "none"}, "volume_above_measured_percent": 4.1}, {"method": "PBE+D3, among collinear orders", "program": "our DFT code", "values": {"magnetic order": "none"}, "volume_above_measured_percent": 1.1, "vCPU_hours": 0.028, "longest_run": "Our DFT code, PBE+D3 relaxation (2 atoms, 16×16×16 k-mesh, 4 steps): 7 s on 4 vCPUs (AMD EPYC)"}, {"method": "rev-vdW-DF2, among collinear orders", "program": "VASP 6.6.1", "values": {"magnetic order": "none"}, "volume_above_measured_percent": 2.7}, {"method": "revPBE+D3, among collinear orders", "program": "our DFT code", "values": {"magnetic order": "none"}, "volume_above_measured_percent": -0.1, "vCPU_hours": 0.029, "longest_run": "Our DFT code, revPBE+D3 relaxation (2 atoms, 16×16×16 k-mesh, 4 steps): 12 s on 4 vCPUs (Intel Xeon)"}, {"method": "rVV10, among collinear orders", "program": "VASP 6.6.1", "values": {"magnetic order": "none"}, "volume_above_measured_percent": 6.8}, {"method": "vdW-DF-cx, among collinear orders", "program": "VASP 6.6.1", "values": {"magnetic order": "none"}, "volume_above_measured_percent": 1.0}, {"method": "vdW-DF2, among collinear orders", "program": "VASP 6.6.1", "values": {"magnetic order": "none"}, "volume_above_measured_percent": 12.8}, {"method": "vdW-DF3-opt2, among collinear orders", "program": "VASP 6.6.1", "values": {"magnetic order": "none"}, "volume_above_measured_percent": 2.2}], "meta-GGAs": [{"method": "LAK, among collinear orders", "program": "VASP 6.6.1", "values": {"magnetic order": "none"}, "volume_above_measured_percent": 9.2}, {"method": "MS2, among collinear orders", "program": "VASP 6.6.1", "values": {"magnetic order": "none"}, "volume_above_measured_percent": 1.7}, {"method": "OFR2, among collinear orders", "program": "VASP 6.6.1", "values": {"magnetic order": "none"}, "volume_above_measured_percent": 1.5}, {"method": "revTPSS, among collinear orders", "program": "VASP 6.6.1", "values": {"magnetic order": "none"}, "volume_above_measured_percent": 2.3}, {"method": "r²SCAN+D3, among collinear orders", "program": "our DFT code", "values": {"magnetic order": "none"}, "volume_above_measured_percent": 3.3, "vCPU_hours": 0.041, "longest_run": "Our DFT code, r²SCAN+D3 relaxation (2 atoms, 12×12×12 k-mesh, 4 steps): 12 s on 4 vCPUs (AMD EPYC)"}, {"method": "r²SCAN+D4, among collinear orders", "program": "our DFT code", "values": {"magnetic order": "none"}, "volume_above_measured_percent": 4.0, "vCPU_hours": 0.048, "longest_run": "Our DFT code, r²SCAN+D4 relaxation (2 atoms, 16×16×16 k-mesh, 4 steps): 13 s on 4 vCPUs (Intel Xeon)"}, {"method": "r²SCAN+rVV10, among collinear orders", "program": "our DFT code", "values": {"magnetic order": "none"}, "volume_above_measured_percent": 3.6, "vCPU_hours": 0.072, "longest_run": "Our DFT code, r²SCAN+rVV10 single point (2 atoms, 1,024 k-points, spin-polarised, light settings): 16 s on 4 vCPUs (Intel Xeon)"}, {"method": "r²SCAN, among collinear orders", "program": "our DFT code", "values": {"magnetic order": "none"}, "volume_above_measured_percent": 4.9, "vCPU_hours": 0.051, "longest_run": "Our DFT code, r²SCAN relaxation (2 atoms, 16×16×16 k-mesh, 4 steps): 8 s on 4 vCPUs (AMD EPYC)"}, {"method": "r²SCAN, among collinear orders", "program": "VASP 6.6.1", "values": {"magnetic order": "none"}, "volume_above_measured_percent": 4.7}, {"method": "r²SCAN-L, among collinear orders", "program": "VASP 6.6.1", "values": {"magnetic order": "none"}, "volume_above_measured_percent": 4.7}, {"method": "SCAN, among collinear orders", "program": "VASP 6.6.1", "values": {"magnetic order": "none"}, "volume_above_measured_percent": 4.1}], "hybrid functionals": [{"method": "B3LYP, among a few collinear orders from r²SCAN's search", "program": "our DFT code", "values": {"magnetic order": "none"}, "volume_above_measured_percent": 8.6, "vCPU_hours": 0.78, "longest_run": "Our DFT code, B3LYP relaxation (2 atoms, 9×9×9 k-mesh, 4 steps): 2.8 min on 16 vCPUs (Intel Xeon)"}, {"method": "HSE06+D3, among a few collinear orders from r²SCAN's search", "program": "our DFT code", "values": {"magnetic order": "none"}, "volume_above_measured_percent": -0.7, "vCPU_hours": 0.52, "longest_run": "Our DFT code, HSE06+D3 relaxation (2 atoms, 9×9×9 k-mesh, 5 steps): 1.7 min on 16 vCPUs (AMD EPYC)"}, {"method": "HSE06, among a few collinear orders from r²SCAN's search", "program": "our DFT code", "values": {"magnetic order": "none"}, "volume_above_measured_percent": 4.2, "vCPU_hours": 0.48, "longest_run": "Our DFT code, HSE06 relaxation (2 atoms, 9×9×9 k-mesh, 4 steps): 97 s on 16 vCPUs (AMD EPYC)"}, {"method": "HSEsol, among a few collinear orders from r²SCAN's search", "program": "our DFT code", "values": {"magnetic order": "none"}, "volume_above_measured_percent": 1.4, "vCPU_hours": 0.98, "longest_run": "Our DFT code, HSEsol relaxation (2 atoms, 9×9×9 k-mesh, 5 steps): 3.5 min on 16 vCPUs (AMD EPYC)"}, {"method": "PBE0, among a few collinear orders from r²SCAN's search", "program": "our DFT code", "values": {"magnetic order": "none"}, "volume_above_measured_percent": 4.3, "vCPU_hours": 0.78, "longest_run": "Our DFT code, PBE0 relaxation (2 atoms, 9×9×9 k-mesh, 4 steps): 2.8 min on 16 vCPUs (Intel Xeon)"}, {"method": "r²SCAN0, among a few collinear orders from r²SCAN's search", "program": "our DFT code", "values": {"magnetic order": "none"}, "volume_above_measured_percent": 4.7, "vCPU_hours": 0.39, "longest_run": "Our DFT code, r²SCAN0 relaxation (2 atoms, 9×9×9 k-mesh, 4 steps): 77 s on 16 vCPUs (AMD EPYC)"}, {"method": "r²SCANh, among a few collinear orders from r²SCAN's search", "program": "our DFT code", "values": {"magnetic order": "none"}, "volume_above_measured_percent": 4.9, "vCPU_hours": 0.22, "longest_run": "Our DFT code, r²SCANh relaxation (2 atoms, 9×9×9 k-mesh, 2 steps): 39 s on 16 vCPUs (AMD EPYC)"}]}, "without_a_value": [{"methods": ["HSE06 in VASP"], "why": "Our set-up doesn't run it."}, {"methods": ["r²SCAN in ABINIT"], "why": "Our set-up doesn't run it."}]}